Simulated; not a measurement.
{"formula": "Cr3Ir", "space_group": "Pm-3n", "property": "cell", "units": {"volume": "Å³ per atom", "a": "Å"}, "notes": ["The measured volume is a single paper's, mostly at room temperature, and other papers' can differ from it by 1 or 2%.", "A calculated cell leaves out zero-point and thermal expansion, unless its method names them.", "The starting structure is a measured one from the Crystallography Open Database, with 8 atoms in the primitive cell.", "Each ground state has the lowest of a few collinear magnetic orders, which needn't be the real crystal's.", "A method without structure_from relaxed the crystal itself. Its time sums all of its runs on this crystal, with any search of magnetic orders. A method with structure_from starts from that ground state, whose runs its time leaves out, and so does one with relaxed_again_from, which then relaxes the crystal by its own method. Runs on elements and free atoms, which many crystals share, are mostly left out too. Machines differ, so like runs' times can differ severalfold. K-points are counted before symmetry."], "measured": [{"quantity": "volume", "value": 12.85, "conditions": "at an unlisted temperature", "source": "Flükiger et al., Journal of Physics and Chemistry of Solids 32, 459, 1971; COD 1524369"}, {"quantity": "a", "value": 4.685, "conditions": "at an unlisted temperature", "source": "Flükiger et al., Journal of Physics and Chemistry of Solids 32, 459, 1971; COD 1524369"}], "calculated": {"the local density approximation": [{"method": "LDA", "program": "our DFT code", "values": {"volume": 11.83, "a": 4.557}, "minus_measured": {"volume": -1.02, "a": -0.128}, "volume_above_measured_percent": -8.0, "magnetic_order": "none", "vCPU_hours": 0.49, "longest_run": "Our DFT code, LDA single point (16 atoms, 250 k-points, spin-polarised, light settings): 48 s on 4 vCPUs (AMD EPYC)"}], "GGAs": [{"method": "AM05", "program": "VASP 6.6.1", "values": {"volume": 12.04, "a": 4.584}, "minus_measured": {"volume": -0.81, "a": -0.101}, "volume_above_measured_percent": -6.4, "magnetic_order": "none"}, {"method": "BLYP", "program": "our DFT code", "values": {"volume": 13.32, "a": 4.741}, "minus_measured": {"volume": 0.47, "a": 0.056}, "volume_above_measured_percent": 3.6, "magnetic_order": "antiferromagnetic", "vCPU_hours": 1.1, "longest_run": "Our DFT code, BLYP single point (16 atoms, 250 k-points, spin-polarised, light settings): 74 s on 4 vCPUs (AMD EPYC)"}, {"method": "PBE", "program": "our DFT code", "values": {"volume": 12.73, "a": 4.67}, "minus_measured": {"volume": -0.12, "a": -0.015}, "volume_above_measured_percent": -1.0, "magnetic_order": "antiferromagnetic", "vCPU_hours": 0.88, "longest_run": "Our DFT code, PBE single point (16 atoms, 250 k-points, spin-polarised, light settings): 93 s on 4 vCPUs (Intel Xeon)"}, {"method": "PBEsol", "program": "our DFT code", "values": {"volume": 12.1, "a": 4.592}, "minus_measured": {"volume": -0.75, "a": -0.093}, "volume_above_measured_percent": -5.8, "magnetic_order": "none", "vCPU_hours": 0.79, "longest_run": "Our DFT code, PBEsol single point (16 atoms, 250 k-points, spin-polarised, light settings): 74 s on 4 vCPUs (Intel Xeon)"}, {"method": "revPBE", "program": "our DFT code", "values": {"volume": 12.98, "a": 4.701}, "minus_measured": {"volume": 0.13, "a": 0.016}, "volume_above_measured_percent": 1.0, "magnetic_order": "antiferromagnetic", "vCPU_hours": 0.85, "longest_run": "Our DFT code, revPBE single point (16 atoms, 250 k-points, spin-polarised, light settings): 79 s on 4 vCPUs (AMD EPYC)"}, {"method": "RPBE", "program": "our DFT code", "values": {"volume": 13.09, "a": 4.713}, "minus_measured": {"volume": 0.24, "a": 0.028}, "volume_above_measured_percent": 1.8, "magnetic_order": "antiferromagnetic", "vCPU_hours": 0.88, "longest_run": "Our DFT code, RPBE single point (16 atoms, 250 k-points, spin-polarised, light settings): 74 s on 4 vCPUs (AMD EPYC)"}], "GGAs with dispersion forces": [{"method": "BEEF-vdW", "program": "VASP 6.6.1", "values": {"volume": 12.95, "a": 4.697}, "minus_measured": {"volume": 0.1, "a": 0.012}, "volume_above_measured_percent": 0.8, "magnetic_order": "antiferromagnetic"}, {"method": "optB86b-vdW", "program": "VASP 6.6.1", "values": {"volume": 12.43, "a": 4.633}, "minus_measured": {"volume": -0.42, "a": -0.052}, "volume_above_measured_percent": -3.3, "magnetic_order": "antiferromagnetic"}, {"method": "optB88-vdW", "program": "VASP 6.6.1", "values": {"volume": 12.69, "a": 4.665}, "minus_measured": {"volume": -0.16, "a": -0.02}, "volume_above_measured_percent": -1.3, "magnetic_order": "antiferromagnetic"}, {"method": "PBE+D3", "program": "our DFT code", "values": {"volume": 12.34, "a": 4.621}, "minus_measured": {"volume": -0.51, "a": -0.064}, "volume_above_measured_percent": -4.0, "magnetic_order": "antiferromagnetic", "vCPU_hours": 1.0, "longest_run": "Our DFT code, PBE+D3 single point (16 atoms, 250 k-points, spin-polarised, light settings): 91 s on 4 vCPUs (Intel Xeon)"}, {"method": "rev-vdW-DF2", "program": "VASP 6.6.1", "values": {"volume": 12.44, "a": 4.635}, "minus_measured": {"volume": -0.41, "a": -0.05}, "volume_above_measured_percent": -3.2, "magnetic_order": "antiferromagnetic"}, {"method": "revPBE+D3", "program": "our DFT code", "values": {"volume": 12.21, "a": 4.606}, "minus_measured": {"volume": -0.64, "a": -0.079}, "volume_above_measured_percent": -5.0, "magnetic_order": "antiferromagnetic", "vCPU_hours": 1.1, "longest_run": "Our DFT code, revPBE+D3 single point (16 atoms, 250 k-points, spin-polarised, light settings): 1.7 min on 4 vCPUs (AMD EPYC)"}, {"method": "rVV10", "program": "VASP 6.6.1", "values": {"volume": 12.94, "a": 4.695}, "minus_measured": {"volume": 0.09, "a": 0.01}, "volume_above_measured_percent": 0.6, "magnetic_order": "antiferromagnetic"}, {"method": "vdW-DF-cx", "program": "VASP 6.6.1", "values": {"volume": 12.25, "a": 4.61}, "minus_measured": {"volume": -0.6, "a": -0.075}, "volume_above_measured_percent": -4.7, "magnetic_order": "antiferromagnetic, undecided"}, {"method": "vdW-DF2", "program": "VASP 6.6.1", "values": {"volume": 13.65, "a": 4.78}, "minus_measured": {"volume": 0.8, "a": 0.095}, "volume_above_measured_percent": 6.2, "magnetic_order": "antiferromagnetic"}, {"method": "vdW-DF3-opt2", "program": "VASP 6.6.1", "values": {"volume": 12.39, "a": 4.628}, "minus_measured": {"volume": -0.46, "a": -0.057}, "volume_above_measured_percent": -3.6, "magnetic_order": "antiferromagnetic, undecided"}], "meta-GGAs": [{"method": "LAK", "program": "VASP 6.6.1", "values": {"volume": 13.93, "a": 4.812}, "minus_measured": {"volume": 1.08, "a": 0.127}, "volume_above_measured_percent": 8.3, "magnetic_order": "antiferromagnetic"}, {"method": "MS2", "program": "VASP 6.6.1", "notes": ["In our tests on magnetic metals, MS2's runs in VASP on one structure settled in states up to 0.17 eV per atom apart."], "values": {"volume": 12.7, "a": 4.666}, "minus_measured": {"volume": -0.15, "a": -0.019}, "volume_above_measured_percent": -1.2, "magnetic_order": "antiferromagnetic"}, {"method": "OFR2", "program": "VASP 6.6.1", "values": {"volume": 12.53, "a": 4.646}, "minus_measured": {"volume": -0.32, "a": -0.039}, "volume_above_measured_percent": -2.5, "magnetic_order": "antiferromagnetic"}, {"method": "r²SCAN", "program": "our DFT code", "values": {"volume": 13.11, "a": 4.716}, "minus_measured": {"volume": 0.26, "a": 0.031}, "volume_above_measured_percent": 2.0, "magnetic_order": "antiferromagnetic", "vCPU_hours": 2.0, "longest_run": "Our DFT code, r²SCAN single point (8 atoms, 500 k-points, spin-polarised, light settings): 67 s on 4 vCPUs (Intel Xeon)"}, {"method": "r²SCAN", "program": "VASP 6.6.1", "values": {"volume": 13.1, "a": 4.714}, "minus_measured": {"volume": 0.25, "a": 0.029}, "volume_above_measured_percent": 1.9, "magnetic_order": "antiferromagnetic"}, {"method": "r²SCAN+D3", "program": "our DFT code", "values": {"volume": 12.88, "a": 4.688}, "minus_measured": {"volume": 0.03, "a": 0.003}, "volume_above_measured_percent": 0.2, "magnetic_order": "antiferromagnetic", "vCPU_hours": 1.6, "longest_run": "Our DFT code, r²SCAN+D3 single point (16 atoms, 250 k-points, spin-polarised, light settings): 80 s on 4 vCPUs (AMD EPYC)"}, {"method": "r²SCAN+D4", "program": "our DFT code", "values": {"volume": 12.96, "a": 4.697}, "minus_measured": {"volume": 0.11, "a": 0.012}, "volume_above_measured_percent": 0.8, "magnetic_order": "antiferromagnetic", "vCPU_hours": 1.7, "longest_run": "Our DFT code, r²SCAN+D4 single point (16 atoms, 250 k-points, spin-polarised, light settings): 96 s on 4 vCPUs (AMD EPYC)"}, {"method": "r²SCAN+rVV10", "program": "our DFT code", "values": {"volume": 12.94, "a": 4.695}, "minus_measured": {"volume": 0.09, "a": 0.01}, "volume_above_measured_percent": 0.7, "magnetic_order": "antiferromagnetic", "vCPU_hours": 1.8, "longest_run": "Our DFT code, r²SCAN+rVV10 single point (8 atoms, 500 k-points, spin-polarised, light settings): 43 s on 4 vCPUs (AMD EPYC)"}, {"method": "SCAN", "program": "VASP 6.6.1", "values": {"volume": 12.7, "a": 4.666}, "minus_measured": {"volume": -0.15, "a": -0.019}, "volume_above_measured_percent": -1.2, "magnetic_order": "antiferromagnetic"}], "hybrid functionals": [{"method": "B3LYP", "program": "our DFT code", "values": {"volume": 14.72, "a": 4.901}, "minus_measured": {"volume": 1.87, "a": 0.216}, "volume_above_measured_percent": 14.5, "magnetic_order": "ferrimagnetic", "vCPU_hours": 9.4, "longest_run": "Our DFT code, B3LYP relaxation (8 atoms, 128 k-points, spin-polarised, 6 steps): 11 min on 16 vCPUs (AMD EPYC)"}, {"method": "HSE06", "program": "our DFT code", "values": {"volume": 14.41, "a": 4.867}, "minus_measured": {"volume": 1.56, "a": 0.182}, "volume_above_measured_percent": 12.1, "magnetic_order": "antiferromagnetic", "vCPU_hours": 6.0, "longest_run": "Our DFT code, HSE06 relaxation (8 atoms, 128 k-points, spin-polarised, 5 steps): 4.4 min on 16 vCPUs (AMD EPYC)"}, {"method": "HSE06+D3", "program": "our DFT code", "values": {"volume": 13.6, "a": 4.773}, "minus_measured": {"volume": 0.75, "a": 0.088}, "volume_above_measured_percent": 5.8, "magnetic_order": "antiferromagnetic", "vCPU_hours": 5.8, "longest_run": "Our DFT code, HSE06+D3 relaxation (8 atoms, 128 k-points, spin-polarised, 5 steps): 5.4 min on 16 vCPUs (AMD EPYC)"}, {"method": "HSEsol", "program": "our DFT code", "values": {"volume": 13.72, "a": 4.788}, "minus_measured": {"volume": 0.87, "a": 0.103}, "volume_above_measured_percent": 6.7, "magnetic_order": "antiferromagnetic", "vCPU_hours": 8.3, "longest_run": "Our DFT code, HSEsol relaxation (8 atoms, 128 k-points, spin-polarised, 5 steps): 4.6 min on 16 vCPUs (AMD EPYC)"}, {"method": "PBE0", "program": "our DFT code", "values": {"volume": 14.35, "a": 4.86}, "minus_measured": {"volume": 1.5, "a": 0.175}, "volume_above_measured_percent": 11.7, "magnetic_order": "ferrimagnetic", "vCPU_hours": 9.8, "longest_run": "Our DFT code, PBE0 relaxation (8 atoms, 128 k-points, spin-polarised, 6 steps): 9.0 min on 16 vCPUs (AMD EPYC)"}, {"method": "r²SCAN0", "program": "our DFT code", "values": {"volume": 14.75, "a": 4.905}, "minus_measured": {"volume": 1.9, "a": 0.22}, "volume_above_measured_percent": 14.7, "magnetic_order": "antiferromagnetic", "vCPU_hours": 14, "longest_run": "Our DFT code, r²SCAN0 relaxation (8 atoms, 128 k-points, spin-polarised, 6 steps): 9.5 min on 16 vCPUs (AMD EPYC)"}, {"method": "r²SCANh", "program": "our DFT code", "values": {"volume": 13.91, "a": 4.81}, "minus_measured": {"volume": 1.06, "a": 0.125}, "volume_above_measured_percent": 8.2, "magnetic_order": "ferrimagnetic", "vCPU_hours": 7.9, "longest_run": "Our DFT code, r²SCANh relaxation (8 atoms, 128 k-points, spin-polarised, 5 steps): 8.6 min on 16 vCPUs (Intel Xeon)", "notes_on_the_results": {"notes": ["Its ground state is ferrimagnetic by opposed spins, unequal in size or number, on sites that are all alike in the starting structure."]}}]}, "without_a_value": [{"methods": ["PBE+U in our DFT code"], "why": "Our set-up doesn't run it: PBE+U's Hubbard U and elements' energies were fitted to oxides, and don't hold in an alloy."}, {"methods": ["revTPSS in VASP"], "why": "It gave no result. The electrons did not reach self-consistency."}]}